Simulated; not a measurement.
{"formula": "Ni2MnGa", "space_group": "Fm-3m", "property": "formation and cohesive energy", "units": {"formation energy": "eV per atom", "cohesive energy": "eV per atom"}, "notes": ["A measured enthalpy of formation is usually for about 298 K, and from the elements in their standard states. It includes zero-point motion and the heat that the compound and its elements take up from 0 K, which a calculated formation energy leaves out.", "The starting structure is a calculated one from the Materials Project, with 4 atoms in the primitive cell.", "Each ground state has the lowest of a few collinear magnetic orders, which needn't be the real crystal's.", "A method without structure_from relaxed the crystal itself. Its time sums all of its runs on this crystal, with any search of magnetic orders. A method with structure_from starts from that ground state, whose runs its time leaves out, and so does one with relaxed_again_from, which then relaxes the crystal by its own method. Runs on elements and free atoms, which many crystals share, are mostly left out too. Machines differ, so like runs' times can differ severalfold. K-points are counted before symmetry."], "notes_on_several_methods": [{"methods": ["B3LYP", "HSE06", "HSE06+D3", "HSEsol", "PBE0", "r²SCAN0", "r²SCANh"], "note": "Elemental Ni's magnetic order and energy are in doubt, since its d orbitals have several states. In our tests in HSE06, a ferromagnet of lower symmetry lay 0.05 eV per atom below the cubic one that was compared."}], "measured": [{"quantity": "enthalpy of formation", "value": -0.309, "conditions": "give or take 0.04, by high-temperature direct reaction calorimetry, taken here to be of the form with space group Fm-3m", "source": "Yin et al., Journal of Alloys and Compounds, 2015"}, {"quantity": "cohesive energy", "value": 3.97, "conditions": "as an enthalpy, which we made from the first enthalpy of formation above and the elements' measured enthalpies of atomisation at 298 K", "source": "for the elements, McBride et al., NASA Glenn Coefficients for Calculating Thermodynamic Properties of Individual Species, 2002", "remark": "Vibrations, and the free atoms' spin–orbit coupling, usually put such a value below the cohesive energy that is calculated without them, most of all with light or with heavy elements."}], "calculated": {"the local density approximation": [{"method": "LDA", "program": "our DFT code", "notes": ["Its PAW files were made for PBE, and in tests two programs' LDA formation energies typically differed by 0.01 eV per atom, and by 0.02 in oxides."], "values": {"formation energy": -0.206}, "minus_measured": {"formation energy": 0.103}, "magnetic_order": "ferromagnetic", "vCPU_hours": 0.34, "longest_run": "Our DFT code, LDA single point (16 atoms, 256 k-points, spin-polarised, light settings): 56 s on 4 vCPUs (Intel Xeon)"}], "GGAs": [{"method": "AM05", "program": "VASP 6.6.1", "values": {"formation energy": -0.285}, "minus_measured": {"formation energy": 0.024}, "magnetic_order": "ferromagnetic", "notes_on_the_results": {"notes": ["Its formation energy is from ferromagnetic fcc Ni (space group Fm-3m), fcc Mn (space group Fm-3m, not its usual form) and α-Ga (space group Cmce)."]}}, {"method": "BLYP", "program": "our DFT code", "values": {"formation energy": -0.197}, "minus_measured": {"formation energy": 0.112}, "magnetic_order": "ferromagnetic", "vCPU_hours": 0.4, "longest_run": "Our DFT code, BLYP relaxation (4 atoms, 9×9×9 k-mesh, spin-polarised, 7 steps): 36 s on 4 vCPUs (Intel Xeon)"}, {"method": "PBE", "program": "our DFT code", "values": {"formation energy": -0.27}, "minus_measured": {"formation energy": 0.039}, "magnetic_order": "ferromagnetic", "vCPU_hours": 0.35, "longest_run": "Our DFT code, PBE relaxation (4 atoms, 16×16×16 k-mesh, spin-polarised, 4 steps): 75 s on 4 vCPUs (Intel Xeon)"}, {"method": "PBEsol", "program": "our DFT code", "values": {"formation energy": -0.257}, "minus_measured": {"formation energy": 0.052}, "magnetic_order": "ferromagnetic", "vCPU_hours": 0.47, "longest_run": "Our DFT code, PBEsol single point (16 atoms, 256 k-points, spin-polarised, light settings): 61 s on 4 vCPUs (Intel Xeon)"}, {"method": "revPBE", "program": "our DFT code", "values": {"formation energy": -0.289}, "minus_measured": {"formation energy": 0.02}, "magnetic_order": "ferromagnetic", "vCPU_hours": 0.35, "longest_run": "Our DFT code, revPBE single point (8 atoms, 864 k-points, spin-polarised): 44 s on 4 vCPUs (Intel Xeon)"}, {"method": "RPBE", "program": "our DFT code", "values": {"formation energy": -0.295}, "minus_measured": {"formation energy": 0.014}, "magnetic_order": "ferromagnetic", "vCPU_hours": 0.4, "longest_run": "Our DFT code, RPBE single point (16 atoms, 256 k-points, spin-polarised, light settings): 42 s on 4 vCPUs (Intel Xeon)"}], "GGAs with dispersion forces": [{"method": "BEEF-vdW", "program": "VASP 6.6.1", "values": {"formation energy": -0.307}, "minus_measured": {"formation energy": 0.002}, "magnetic_order": "ferromagnetic"}, {"method": "optB86b-vdW", "program": "VASP 6.6.1", "values": {"formation energy": -0.275}, "minus_measured": {"formation energy": 0.034}, "magnetic_order": "ferromagnetic"}, {"method": "optB88-vdW", "program": "VASP 6.6.1", "values": {"formation energy": -0.253}, "minus_measured": {"formation energy": 0.056}, "magnetic_order": "ferromagnetic"}, {"method": "PBE+D3", "program": "our DFT code", "values": {"formation energy": -0.297}, "minus_measured": {"formation energy": 0.012}, "magnetic_order": "ferromagnetic", "vCPU_hours": 0.31, "longest_run": "Our DFT code, PBE+D3 single point with band energies (4 atoms, 16×16×16 k-mesh, bands at 145 k-points, spin-polarised): 37 s on 4 vCPUs (Intel Xeon)"}, {"method": "rev-vdW-DF2", "program": "VASP 6.6.1", "values": {"formation energy": -0.265}, "minus_measured": {"formation energy": 0.044}, "magnetic_order": "ferromagnetic"}, {"method": "revPBE+D3", "program": "our DFT code", "values": {"formation energy": -0.319}, "minus_measured": {"formation energy": -0.01}, "magnetic_order": "ferromagnetic", "vCPU_hours": 0.34, "longest_run": "Our DFT code, revPBE+D3 relaxation (4 atoms, 17×17×17 k-mesh, spin-polarised, 4 steps): 46 s on 4 vCPUs (AMD EPYC)"}, {"method": "rVV10", "program": "VASP 6.6.1", "values": {"formation energy": -0.226}, "minus_measured": {"formation energy": 0.083}, "magnetic_order": "ferromagnetic"}, {"method": "vdW-DF-cx", "program": "VASP 6.6.1", "values": {"formation energy": -0.283}, "minus_measured": {"formation energy": 0.026}, "magnetic_order": "ferromagnetic", "notes_on_the_results": {"notes": ["Its formation energy is from ferromagnetic fcc Ni (space group Fm-3m), antiferromagnetic fcc Mn (space group Fm-3m, not its usual form) and α-Ga (space group Cmce)."]}}, {"method": "vdW-DF2", "program": "VASP 6.6.1", "values": {"formation energy": -0.167}, "minus_measured": {"formation energy": 0.142}, "magnetic_order": "ferromagnetic"}, {"method": "vdW-DF3-opt2", "program": "VASP 6.6.1", "values": {"formation energy": -0.263}, "minus_measured": {"formation energy": 0.046}, "magnetic_order": "ferromagnetic", "notes_on_the_results": {"notes": ["Its formation energy is from ferromagnetic fcc Ni (space group Fm-3m), antiferromagnetic fcc Mn (space group Fm-3m, not its usual form) and α-Ga (space group Cmce)."]}}], "meta-GGAs": [{"method": "LAK", "program": "VASP 6.6.1", "values": {"formation energy": -0.359}, "minus_measured": {"formation energy": -0.05}, "magnetic_order": "ferromagnetic"}, {"method": "MS2", "program": "VASP 6.6.1", "notes": ["In our tests on magnetic metals, MS2's runs in VASP on one structure settled in states up to 0.17 eV per atom apart."], "values": {"formation energy": -0.335}, "minus_measured": {"formation energy": -0.026}, "magnetic_order": "ferromagnetic", "notes_on_the_results": {"notes": ["Its formation energy is from ferromagnetic fcc Ni (space group Fm-3m), antiferromagnetic distorted δ-Mn (space group I4/mmm, not its usual form) and α-Ga (space group Cmce)."]}}, {"method": "OFR2", "program": "VASP 6.6.1", "notes": ["In our tests this functional took one or more elements, which it isn't run on, to energies that seem too low by over 0.1 eV per atom. A compound could do the same."], "values": {"formation energy": -0.303}, "minus_measured": {"formation energy": 0.006}, "magnetic_order": "ferromagnetic"}, {"method": "r²SCAN", "program": "our DFT code", "values": {"formation energy": -0.379, "cohesive energy": 4.22}, "minus_measured": {"formation energy": -0.07, "cohesive energy": 0.25}, "magnetic_order": "ferromagnetic", "vCPU_hours": 1.3, "longest_run": "Our DFT code, r²SCAN relaxation (16 atoms, 256 k-points, spin-polarised, 5 steps): 91 s on 16 vCPUs (Intel Xeon)", "notes_on_the_results": {"notes": ["Its formation energy is from ferromagnetic fcc Ni (space group Fm-3m), antiferromagnetic δ-Mn (space group Im-3m, lower in r²SCAN than its usual form) and α-Ga (space group Cmce)."]}}, {"method": "r²SCAN", "program": "VASP 6.6.1", "values": {"formation energy": -0.376, "cohesive energy": 4.21}, "minus_measured": {"formation energy": -0.067, "cohesive energy": 0.24}, "magnetic_order": "ferromagnetic", "notes_on_the_results": {"notes": ["Its formation energy is from ferromagnetic fcc Ni (space group Fm-3m), antiferromagnetic δ-Mn (space group Im-3m, lower in r²SCAN than its usual form) and α-Ga (space group Cmce)."]}}, {"method": "r²SCAN+D3", "program": "our DFT code", "values": {"formation energy": -0.394}, "minus_measured": {"formation energy": -0.085}, "magnetic_order": "ferromagnetic", "vCPU_hours": 0.99, "longest_run": "Our DFT code, r²SCAN+D3 relaxation (16 atoms, 256 k-points, spin-polarised, 5 steps): 56 s on 16 vCPUs (AMD EPYC)"}, {"method": "r²SCAN+D4", "program": "our DFT code", "values": {"formation energy": -0.392}, "minus_measured": {"formation energy": -0.083}, "magnetic_order": "ferromagnetic", "vCPU_hours": 0.72, "longest_run": "Our DFT code, r²SCAN+D4 single point (8 atoms, 864 k-points, spin-polarised): 45 s on 4 vCPUs (Intel Xeon)"}, {"method": "r²SCAN+rVV10", "program": "our DFT code", "values": {"formation energy": -0.39, "cohesive energy": 4.47}, "minus_measured": {"formation energy": -0.081, "cohesive energy": 0.5}, "magnetic_order": "ferromagnetic", "vCPU_hours": 1.5, "longest_run": "Our DFT code, r²SCAN+rVV10 relaxation (16 atoms, 256 k-points, spin-polarised, 5 steps): 1.8 min on 16 vCPUs (Intel Xeon)", "notes_on_the_results": {"notes": ["Its formation energy is from ferromagnetic fcc Ni (space group Fm-3m), antiferromagnetic δ-Mn (space group Im-3m, lower in r²SCAN+rVV10 than its usual form) and α-Ga (space group Cmce)."]}}], "hybrid functionals": [{"method": "B3LYP", "program": "our DFT code", "values": {"formation energy": -0.387}, "minus_measured": {"formation energy": -0.078}, "magnetic_order": "ferromagnetic", "vCPU_hours": 13, "longest_run": "Our DFT code, B3LYP relaxation (8 atoms, 256 k-points, spin-polarised, 5 steps): 23 min on 16 vCPUs (Intel Xeon)"}, {"method": "HSE06", "program": "our DFT code", "values": {"formation energy": -0.466}, "minus_measured": {"formation energy": -0.157}, "magnetic_order": "ferromagnetic", "vCPU_hours": 11, "longest_run": "Our DFT code, HSE06 relaxation (8 atoms, 256 k-points, spin-polarised, 6 steps): 26 min on 16 vCPUs (Intel Xeon)", "notes_on_the_results": {"notes": ["Its formation energy is from fcc Ni (space group Fm-3m, antiferromagnetic in the lowest state that our search found in HSE06, unlike the real metal), antiferromagnetic δ-Mn (space group Im-3m, not its usual form) and α-Ga (space group Cmce)."]}}, {"method": "HSEsol", "program": "our DFT code", "values": {"formation energy": -0.491}, "minus_measured": {"formation energy": -0.182}, "magnetic_order": "ferromagnetic", "vCPU_hours": 6.7, "longest_run": "Our DFT code, HSEsol relaxation (8 atoms, 256 k-points, spin-polarised, 5 steps): 7.0 min on 16 vCPUs (AMD EPYC)"}, {"method": "PBE0", "program": "our DFT code", "values": {"formation energy": -0.487}, "minus_measured": {"formation energy": -0.178}, "magnetic_order": "ferromagnetic", "vCPU_hours": 13, "longest_run": "Our DFT code, PBE0 relaxation (8 atoms, 256 k-points, spin-polarised, 5 steps): 20 min on 16 vCPUs (AMD EPYC)", "notes_on_the_results": {"notes": ["Its formation energy is from fcc Ni (space group Fm-3m, antiferromagnetic in the lowest state that our search found in PBE0, unlike the real metal), antiferromagnetic δ-Mn (space group Im-3m, not its usual form) and α-Ga (space group Cmce)."]}}, {"method": "r²SCAN0", "program": "our DFT code", "values": {"formation energy": -0.486}, "minus_measured": {"formation energy": -0.177}, "magnetic_order": "ferromagnetic", "vCPU_hours": 15, "longest_run": "Our DFT code, r²SCAN0 relaxation (8 atoms, 256 k-points, spin-polarised, 4 steps): 24 min on 16 vCPUs (Intel Xeon)", "notes_on_the_results": {"notes": ["Its formation energy is from fcc Ni (space group Fm-3m, antiferromagnetic in the lowest state that our search found in r²SCAN0, unlike the real metal), antiferromagnetic δ-Mn (space group Im-3m, not its usual form) and α-Ga (space group Cmce)."]}}, {"method": "r²SCANh", "program": "our DFT code", "values": {"formation energy": -0.427}, "minus_measured": {"formation energy": -0.118}, "magnetic_order": "ferromagnetic", "vCPU_hours": 13, "longest_run": "Our DFT code, r²SCANh relaxation (8 atoms, 256 k-points, spin-polarised, 5 steps): 26 min on 16 vCPUs (AMD EPYC)"}]}, "without_a_value": [{"methods": ["PBE+U in our DFT code"], "why": "Our set-up doesn't run it: PBE+U's Hubbard U and elements' energies were fitted to oxides, and don't hold in an alloy."}, {"methods": ["SCAN in VASP"], "why": "Our set-up doesn't run it."}, {"methods": ["revTPSS in VASP"], "why": "It gave no result. The electrons settled in another state when the bands were calculated."}], "notes_on_the_results": {"notes_on_several_methods": [{"methods": ["BLYP", "PBE", "PBEsol", "revPBE", "RPBE", "BEEF-vdW"], "note": "Its formation energy is from ferromagnetic fcc Ni (space group Fm-3m), α-Mn (space group I-43m, taken as ferrimagnetic, unlike the real metal) and α-Ga (space group Cmce)."}, {"methods": ["optB86b-vdW", "optB88-vdW", "PBE+D3", "rev-vdW-DF2", "revPBE+D3", "rVV10", "vdW-DF2", "OFR2"], "note": "Its formation energy is from ferromagnetic fcc Ni (space group Fm-3m), antiferromagnetic γ-Mn (space group I4/mmm, not its usual form) and α-Ga (space group Cmce)."}, {"methods": ["LAK", "r²SCAN+D3", "r²SCAN+D4", "B3LYP", "HSEsol", "r²SCANh"], "note": "Its formation energy is from ferromagnetic fcc Ni (space group Fm-3m), antiferromagnetic δ-Mn (space group Im-3m, not its usual form) and α-Ga (space group Cmce)."}]}}